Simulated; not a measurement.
{"formula": "K2CuIn3Se6", "space_group": "C2/c", "property": "cell", "units": {"volume": "Å³ per atom", "a": "Å", "b": "Å", "c": "Å", "β": "degrees"}, "notes": ["The measured volume is a single paper's, mostly at room temperature, and other papers' can differ from it by 1 or 2%.", "A calculated cell leaves out zero-point and thermal expansion, unless its method names them.", "The starting structure is a measured one from the Crystallography Open Database, with 48 atoms in the primitive cell.", "The measured cell has been carried to the calculated one's setting, which needn't be its paper's.", "A method without structure_from relaxed the crystal itself. Its time sums all of its runs on this crystal, with any search of magnetic orders. A method with structure_from starts from that ground state, whose runs its time leaves out, and so does one with relaxed_again_from, which then relaxes the crystal by its own method. Runs on elements and free atoms, which many crystals share, are mostly left out too. Machines differ, so like runs' times can differ severalfold. K-points are counted before symmetry."], "caution": "Some of these results are doubtful; see the notes after them.", "measured": [{"quantity": "volume", "value": 28.88, "conditions": "at an unlisted temperature", "source": "Ma et al., Inorganic Chemistry, 2003; COD 4313155"}, {"quantity": "a", "value": 11.445, "conditions": "at an unlisted temperature", "source": "Ma et al., Inorganic Chemistry, 2003; COD 4313155"}, {"quantity": "b", "value": 11.495, "conditions": "at an unlisted temperature", "source": "Ma et al., Inorganic Chemistry, 2003; COD 4313155"}, {"quantity": "c", "value": 21.263, "conditions": "at an unlisted temperature", "source": "Ma et al., Inorganic Chemistry, 2003; COD 4313155"}, {"quantity": "β", "value": 97.68, "conditions": "at an unlisted temperature", "source": "Ma et al., Inorganic Chemistry, 2003; COD 4313155"}], "calculated": {"the local density approximation": [{"method": "LDA", "program": "our DFT code", "values": {"volume": 27.43, "a": 11.285, "b": 11.288, "c": 20.88, "β": 98.07}, "minus_measured": {"volume": -1.45, "a": -0.16, "b": -0.207, "c": -0.383, "β": 0.39}, "volume_above_measured_percent": -5.0, "vCPU_hours": 1.0, "longest_run": "Our DFT code, LDA single point with band energies (48 atoms, 18 k-points, bands at 51 k-points): 61 s on 16 vCPUs (AMD EPYC)"}], "GGAs": [{"method": "AM05", "program": "VASP 6.6.1", "values": {"volume": 29.62, "a": 11.533, "b": 11.55, "c": 21.553, "β": 97.85}, "minus_measured": {"volume": 0.74, "a": 0.088, "b": 0.055, "c": 0.29, "β": 0.17}, "volume_above_measured_percent": 2.6}, {"method": "BLYP", "program": "our DFT code", "caution": "Some of these results are doubtful; see the notes after them.", "values": {"volume": 32.87}, "minus_measured": {"volume": 3.99}, "volume_above_measured_percent": 13.8, "vCPU_hours": 1.2, "longest_run": "Our DFT code, BLYP relaxation (48 atoms, 16 k-points, 9 steps): 64 s on 16 vCPUs (AMD EPYC)"}, {"method": "PBE", "program": "VASP 6.6.1", "values": {"volume": 31.03, "a": 11.714, "b": 11.732, "c": 21.876, "β": 97.84}, "minus_measured": {"volume": 2.15, "a": 0.269, "b": 0.237, "c": 0.613, "β": 0.16}, "volume_above_measured_percent": 7.4}, {"method": "PBE", "program": "our DFT code", "values": {"volume": 30.7, "a": 11.677, "b": 11.695, "c": 21.79, "β": 97.89}, "minus_measured": {"volume": 1.82, "a": 0.232, "b": 0.2, "c": 0.527, "β": 0.21}, "volume_above_measured_percent": 6.3, "vCPU_hours": 1.1, "longest_run": "Our DFT code, PBE single point (48 atoms, 36 k-points): 64 s on 16 vCPUs (Intel Xeon)"}, {"method": "PBEsol", "program": "our DFT code", "values": {"volume": 28.84, "a": 11.444, "b": 11.445, "c": 21.34, "β": 97.93}, "minus_measured": {"volume": -0.04, "a": -0.001, "b": -0.05, "c": 0.077, "β": 0.25}, "volume_above_measured_percent": -0.1, "vCPU_hours": 1.5, "longest_run": "Our DFT code, PBEsol single point (48 atoms, 64 k-points): 1.9 min on 16 vCPUs (Intel Xeon)"}, {"method": "PBEsol", "program": "VASP 6.6.1", "values": {"volume": 28.86, "a": 11.45, "b": 11.458, "c": 21.323, "β": 97.94}, "minus_measured": {"volume": -0.02, "a": 0.005, "b": -0.037, "c": 0.06, "β": 0.26}, "volume_above_measured_percent": -0.1}, {"method": "revPBE", "program": "our DFT code", "values": {"volume": 32.19, "a": 11.839, "b": 11.87, "c": 22.195, "β": 97.83}, "minus_measured": {"volume": 3.31, "a": 0.394, "b": 0.375, "c": 0.932, "β": 0.15}, "volume_above_measured_percent": 11.5, "vCPU_hours": 1.6, "longest_run": "Our DFT code, revPBE relaxation (48 atoms, 16 k-points, 8 steps): 89 s on 16 vCPUs (Intel Xeon)"}, {"method": "RPBE", "program": "our DFT code", "caution": "Some of these results are doubtful; see the notes after them.", "values": {"volume": 32.58, "a": 11.887, "b": 11.925, "c": 22.272, "β": 97.81}, "minus_measured": {"volume": 3.7, "a": 0.442, "b": 0.43, "c": 1.009, "β": 0.13}, "volume_above_measured_percent": 12.8, "vCPU_hours": 1.4, "longest_run": "Our DFT code, RPBE relaxation (48 atoms, 16 k-points, 8 steps): 98 s on 16 vCPUs (Intel Xeon)"}], "GGAs with dispersion forces": [{"method": "BEEF-vdW", "program": "VASP 6.6.1", "values": {"volume": 31.23, "a": 11.76, "b": 11.767, "c": 21.872, "β": 97.84}, "minus_measured": {"volume": 2.35, "a": 0.315, "b": 0.272, "c": 0.609, "β": 0.16}, "volume_above_measured_percent": 8.2}, {"method": "optB86b-vdW", "program": "VASP 6.6.1", "values": {"volume": 29.29, "a": 11.521, "b": 11.524, "c": 21.386, "β": 97.92}, "minus_measured": {"volume": 0.41, "a": 0.076, "b": 0.029, "c": 0.123, "β": 0.24}, "volume_above_measured_percent": 1.4}, {"method": "optB88-vdW", "program": "VASP 6.6.1", "values": {"volume": 29.72, "a": 11.585, "b": 11.59, "c": 21.454, "β": 97.99}, "minus_measured": {"volume": 0.84, "a": 0.14, "b": 0.095, "c": 0.191, "β": 0.31}, "volume_above_measured_percent": 2.9}, {"method": "PBE+D3", "program": "our DFT code", "values": {"volume": 28.94, "a": 11.459, "b": 11.466, "c": 21.348, "β": 97.94}, "minus_measured": {"volume": 0.06, "a": 0.014, "b": -0.029, "c": 0.085, "β": 0.26}, "volume_above_measured_percent": 0.2, "vCPU_hours": 1.1, "longest_run": "Our DFT code, PBE+D3 single point with band energies (48 atoms, 18 k-points, bands at 51 k-points): 64 s on 16 vCPUs (AMD EPYC)"}, {"method": "rev-vdW-DF2", "program": "VASP 6.6.1", "values": {"volume": 29.42, "a": 11.538, "b": 11.545, "c": 21.409, "β": 97.91}, "minus_measured": {"volume": 0.54, "a": 0.093, "b": 0.05, "c": 0.146, "β": 0.23}, "volume_above_measured_percent": 1.9}, {"method": "revPBE+D3", "program": "our DFT code", "caution": "Some of these results are doubtful; see the notes after them.", "values": {"volume": 28.3, "a": 11.426, "b": 11.434, "c": 21.21, "β": 101.36}, "minus_measured": {"volume": -0.58, "a": -0.019, "b": -0.061, "c": -0.053, "β": 3.68}, "volume_above_measured_percent": -2.0, "vCPU_hours": 1.5, "longest_run": "Our DFT code, revPBE+D3 relaxation (48 atoms, 16 k-points, 13 steps): 1.8 min on 16 vCPUs (AMD EPYC)"}, {"method": "rVV10", "program": "VASP 6.6.1", "values": {"volume": 30.18, "a": 11.646, "b": 11.652, "c": 21.557, "β": 97.94}, "minus_measured": {"volume": 1.3, "a": 0.201, "b": 0.157, "c": 0.294, "β": 0.26}, "volume_above_measured_percent": 4.5}, {"method": "vdW-DF-cx", "program": "VASP 6.6.1", "values": {"volume": 29.09, "a": 11.473, "b": 11.479, "c": 21.408, "β": 97.88}, "minus_measured": {"volume": 0.21, "a": 0.028, "b": -0.016, "c": 0.145, "β": 0.2}, "volume_above_measured_percent": 0.7}, {"method": "vdW-DF2", "program": "VASP 6.6.1", "values": {"volume": 32.33, "a": 11.958, "b": 11.966, "c": 21.889, "β": 97.79}, "minus_measured": {"volume": 3.45, "a": 0.513, "b": 0.471, "c": 0.626, "β": 0.11}, "volume_above_measured_percent": 11.9}, {"method": "vdW-DF3-opt2", "program": "VASP 6.6.1", "values": {"volume": 29.19, "a": 11.511, "b": 11.517, "c": 21.339, "β": 97.91}, "minus_measured": {"volume": 0.31, "a": 0.066, "b": 0.022, "c": 0.076, "β": 0.23}, "volume_above_measured_percent": 1.1}], "meta-GGAs": [{"method": "LAK", "program": "VASP 6.6.1", "values": {"volume": 30.41, "a": 11.727, "b": 11.741, "c": 21.415, "β": 97.98}, "minus_measured": {"volume": 1.53, "a": 0.282, "b": 0.246, "c": 0.152, "β": 0.3}, "volume_above_measured_percent": 5.3}, {"method": "MS2", "program": "VASP 6.6.1", "values": {"volume": 29.42, "a": 11.536, "b": 11.548, "c": 21.408, "β": 97.9}, "minus_measured": {"volume": 0.54, "a": 0.091, "b": 0.053, "c": 0.145, "β": 0.22}, "volume_above_measured_percent": 1.9}, {"method": "r²SCAN", "program": "our DFT code", "values": {"volume": 29.52, "a": 11.554, "b": 11.565, "c": 21.407, "β": 97.84}, "minus_measured": {"volume": 0.64, "a": 0.109, "b": 0.07, "c": 0.144, "β": 0.16}, "volume_above_measured_percent": 2.2, "vCPU_hours": 0.59, "longest_run": "Our DFT code, r²SCAN single point with band energies (48 atoms, 9 k-points, bands at 40 k-points): 45 s on 16 vCPUs (AMD EPYC)"}, {"method": "r²SCAN", "program": "VASP 6.6.1", "values": {"volume": 29.45, "a": 11.545, "b": 11.557, "c": 21.388, "β": 97.85}, "minus_measured": {"volume": 0.57, "a": 0.1, "b": 0.062, "c": 0.125, "β": 0.17}, "volume_above_measured_percent": 2.0}, {"method": "r²SCAN+D3", "program": "our DFT code", "values": {"volume": 28.79, "a": 11.467, "b": 11.475, "c": 21.201, "β": 97.86}, "minus_measured": {"volume": -0.09, "a": 0.022, "b": -0.02, "c": -0.062, "β": 0.18}, "volume_above_measured_percent": -0.3, "vCPU_hours": 0.82, "longest_run": "Our DFT code, r²SCAN+D3 single point with band energies (48 atoms, 9 k-points, bands at 40 k-points): 59 s on 16 vCPUs (Intel Xeon)"}, {"method": "r²SCAN+D4", "program": "our DFT code", "values": {"volume": 29.05, "a": 11.498, "b": 11.507, "c": 21.28, "β": 97.86}, "minus_measured": {"volume": 0.17, "a": 0.053, "b": 0.012, "c": 0.017, "β": 0.18}, "volume_above_measured_percent": 0.6, "vCPU_hours": 1.3, "longest_run": "Our DFT code, r²SCAN+D4 single point (48 atoms, 9 k-points, spin-polarised): 84 s on 16 vCPUs (Intel Xeon)"}, {"method": "r²SCAN+rVV10", "program": "our DFT code", "values": {"volume": 28.81, "a": 11.464, "b": 11.473, "c": 21.231, "β": 97.87}, "minus_measured": {"volume": -0.07, "a": 0.019, "b": -0.022, "c": -0.032, "β": 0.19}, "volume_above_measured_percent": -0.2, "vCPU_hours": 1.2, "longest_run": "Our DFT code, r²SCAN+rVV10 single point with band energies (48 atoms, 9 k-points, bands at 40 k-points): 92 s on 16 vCPUs (Intel Xeon)"}, {"method": "SCAN", "program": "VASP 6.6.1", "values": {"volume": 29.23, "a": 11.518, "b": 11.531, "c": 21.326, "β": 97.87}, "minus_measured": {"volume": 0.35, "a": 0.073, "b": 0.036, "c": 0.063, "β": 0.19}, "volume_above_measured_percent": 1.2}], "hybrid functionals": [{"method": "B3LYP", "program": "our DFT code", "values": {"volume": 31.55, "a": 11.781, "b": 11.834, "c": 21.932, "β": 97.84}, "minus_measured": {"volume": 2.67, "a": 0.336, "b": 0.339, "c": 0.669, "β": 0.16}, "volume_above_measured_percent": 9.3, "vCPU_hours": 7.1, "longest_run": "Our DFT code, B3LYP relaxation (48 atoms, 4 k-points, 8 steps): 4.5 min on 32 vCPUs (AMD EPYC)"}, {"method": "HSE06", "program": "our DFT code", "values": {"volume": 29.99, "a": 11.583, "b": 11.609, "c": 21.607, "β": 97.75}, "minus_measured": {"volume": 1.11, "a": 0.138, "b": 0.114, "c": 0.344, "β": 0.07}, "volume_above_measured_percent": 3.8, "vCPU_hours": 5.6, "longest_run": "Our DFT code, HSE06 relaxation (48 atoms, 4 k-points, 6 steps): 4.2 min on 32 vCPUs (Intel Xeon)"}, {"method": "HSE06+D3", "program": "our DFT code", "caution": "Some of these results are doubtful; see the notes after them.", "values": {"volume": 27.63, "a": 11.351, "b": 11.357, "c": 20.954, "β": 100.94}, "minus_measured": {"volume": -1.25, "a": -0.094, "b": -0.138, "c": -0.309, "β": 3.26}, "volume_above_measured_percent": -4.3, "vCPU_hours": 4.8, "longest_run": "Our DFT code, r²SCAN+rVV10 relaxation (48 atoms, 64 k-points, 8 steps): 3.2 min on 16 vCPUs (Intel Xeon)"}, {"method": "HSEsol", "program": "our DFT code", "values": {"volume": 28.75, "a": 11.435, "b": 11.441, "c": 21.293, "β": 97.76}, "minus_measured": {"volume": -0.13, "a": -0.01, "b": -0.054, "c": 0.03, "β": 0.08}, "volume_above_measured_percent": -0.4, "vCPU_hours": 29, "longest_run": "Our DFT code, HSEsol relaxation (48 atoms, 4 k-points, 5 steps): 23 min on 32 vCPUs (AMD EPYC)"}, {"method": "PBE0", "program": "our DFT code", "values": {"volume": 29.9, "a": 11.573, "b": 11.597, "c": 21.586, "β": 97.74}, "minus_measured": {"volume": 1.02, "a": 0.128, "b": 0.102, "c": 0.323, "β": 0.06}, "volume_above_measured_percent": 3.5, "vCPU_hours": 6.4, "longest_run": "Our DFT code, r²SCAN relaxation (48 atoms, 64 k-points, 6 steps): 6.5 min on 16 vCPUs (AMD EPYC)"}, {"method": "r²SCAN0", "program": "our DFT code", "values": {"volume": 29.24, "a": 11.527, "b": 11.534, "c": 21.311, "β": 97.81}, "minus_measured": {"volume": 0.36, "a": 0.082, "b": 0.039, "c": 0.048, "β": 0.13}, "volume_above_measured_percent": 1.2, "vCPU_hours": 5.9, "longest_run": "Our DFT code, r²SCAN0 relaxation (48 atoms, 4 k-points, 10 steps): 4.7 min on 32 vCPUs (AMD EPYC)"}, {"method": "r²SCANh", "program": "our DFT code", "values": {"volume": 29.4, "a": 11.534, "b": 11.545, "c": 21.391, "β": 97.74}, "minus_measured": {"volume": 0.52, "a": 0.089, "b": 0.05, "c": 0.128, "β": 0.06}, "volume_above_measured_percent": 1.8, "vCPU_hours": 5.1, "longest_run": "Our DFT code, r²SCANh relaxation (48 atoms, 4 k-points, 6 steps): 3.3 min on 32 vCPUs (AMD EPYC)"}]}, "without_a_value": [{"methods": ["r²SCAN in ABINIT"], "why": "It gave no result. Our own script stopped ABINIT's run of band energies, because its log had been silent for 30 minutes. But ABINIT logs only the first k-point of such a run, so it was probably still working. That is listed as an error, though the stop was ours."}, {"methods": ["revTPSS in VASP"], "why": "It gave no result. It was stopped before it finished."}, {"methods": ["r²SCAN-L in VASP"], "why": "Our set-up doesn't run it."}, {"methods": ["OFR2 in VASP"], "why": "Our set-up doesn't run it."}], "notes_on_the_results": {"notes_on_several_methods": [{"methods": ["BLYP", "RPBE", "revPBE+D3", "HSE06+D3"], "note": "Its relaxation moved far from the starting structure, so its bonding may differ from the real crystal's."}]}}